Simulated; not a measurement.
{"formula": "GdPd3", "space_group": "Pm-3m", "property": "magnetic order and moments", "units": {}, "notes": ["A real order can be non-collinear, or repeat over a longer distance than any of the few arrangements that are calculated.", "A calculated order is given here only by its sort, so an antiferromagnetic one may have another pattern than the measured one.", "The measured volume is a single paper's, mostly at room temperature, and other papers' can differ from it by 1 or 2%.", "The starting structure is a measured one from the Crystallography Open Database, with 4 atoms in the primitive cell.", "Each ground state has the lowest of a few collinear magnetic orders, which needn't be the real crystal's.", "A method without structure_from relaxed the crystal itself. Its time sums all of its runs on this crystal, with any search of magnetic orders. A method with structure_from starts from that ground state, whose runs its time leaves out, and so does one with relaxed_again_from, which then relaxes the crystal by its own method. Runs on elements and free atoms, which many crystals share, are mostly left out too. Machines differ, so like runs' times can differ severalfold. K-points are counted before symmetry."], "measured": [{"quantity": "magnetic order", "value": "antiferromagnetic", "conditions": "down to 1.8 K, by magnetic susceptibility, on a polycrystal", "source": "Pandey et al., arXiv:1611.01672, 2016"}], "calculated": {"the local density approximation": [{"method": "LDA, among collinear orders", "program": "our DFT code", "qualified_as": {"magnetic order": "undecided"}, "values": {"magnetic order": "antiferromagnetic"}, "volume_above_measured_percent": -3.6, "vCPU_hours": 0.13, "longest_run": "Our DFT code, LDA single point with band energies (8 atoms, 12×12×12 k-mesh, bands at 72 k-points, spin-polarised): 36 s on 4 vCPUs (AMD EPYC)"}], "GGAs": [{"method": "AM05, among collinear orders", "program": "VASP 6.6.1", "qualified_as": {"magnetic order": "undecided"}, "values": {"magnetic order": "antiferromagnetic"}, "volume_above_measured_percent": -0.7}, {"method": "BLYP, among collinear orders", "program": "our DFT code", "qualified_as": {"magnetic order": "undecided"}, "values": {"magnetic order": "antiferromagnetic"}, "volume_above_measured_percent": 11.7, "vCPU_hours": 0.14, "longest_run": "Our DFT code, BLYP single point with band energies (8 atoms, 11×11×11 k-mesh, bands at 68 k-points, spin-polarised): 31 s on 4 vCPUs (AMD EPYC)"}, {"method": "PBE, among collinear orders", "program": "VASP 6.6.1", "qualified_as": {"magnetic order": "undecided"}, "values": {"magnetic order": "antiferromagnetic"}, "volume_above_measured_percent": 5.2}, {"method": "PBE, among collinear orders", "program": "our DFT code", "qualified_as": {"magnetic order": "undecided"}, "values": {"magnetic order": "antiferromagnetic"}, "volume_above_measured_percent": 5.2, "vCPU_hours": 0.13, "longest_run": "Our DFT code, PBE single point (8 atoms, 12×12×12 k-mesh, spin-polarised): 34 s on 4 vCPUs (AMD EPYC)"}, {"method": "PBEsol, among collinear orders", "program": "our DFT code", "qualified_as": {"magnetic order": "undecided"}, "values": {"magnetic order": "antiferromagnetic"}, "volume_above_measured_percent": -0.5, "vCPU_hours": 0.14, "longest_run": "Our DFT code, PBEsol single point with band energies (8 atoms, 12×12×12 k-mesh, bands at 72 k-points, spin-polarised): 34 s on 4 vCPUs (AMD EPYC)"}, {"method": "PBEsol, among collinear orders", "program": "VASP 6.6.1", "qualified_as": {"magnetic order": "undecided"}, "values": {"magnetic order": "antiferromagnetic"}, "volume_above_measured_percent": -0.5}, {"method": "revPBE, among collinear orders", "program": "our DFT code", "qualified_as": {"magnetic order": "undecided"}, "values": {"magnetic order": "antiferromagnetic"}, "volume_above_measured_percent": 7.5, "vCPU_hours": 0.14, "longest_run": "Our DFT code, revPBE single point (8 atoms, 11×11×11 k-mesh, spin-polarised): 31 s on 4 vCPUs (AMD EPYC)"}, {"method": "RPBE, among collinear orders", "program": "our DFT code", "qualified_as": {"magnetic order": "undecided"}, "values": {"magnetic order": "antiferromagnetic"}, "volume_above_measured_percent": 8.5, "vCPU_hours": 0.14, "longest_run": "Our DFT code, RPBE single point with band energies (8 atoms, 11×11×11 k-mesh, bands at 68 k-points, spin-polarised): 32 s on 4 vCPUs (AMD EPYC)"}], "GGAs with dispersion forces": [{"method": "BEEF-vdW, among collinear orders", "program": "VASP 6.6.1", "qualified_as": {"magnetic order": "undecided"}, "values": {"magnetic order": "antiferromagnetic"}, "volume_above_measured_percent": 8.2}, {"method": "optB86b-vdW, among collinear orders", "program": "VASP 6.6.1", "qualified_as": {"magnetic order": "undecided"}, "values": {"magnetic order": "antiferromagnetic"}, "volume_above_measured_percent": 1.9}, {"method": "optB88-vdW, among collinear orders", "program": "VASP 6.6.1", "qualified_as": {"magnetic order": "undecided"}, "values": {"magnetic order": "antiferromagnetic"}, "volume_above_measured_percent": 4.4}, {"method": "PBE+D3, among collinear orders", "program": "our DFT code", "qualified_as": {"magnetic order": "undecided"}, "values": {"magnetic order": "antiferromagnetic"}, "volume_above_measured_percent": 0.4, "vCPU_hours": 0.13, "longest_run": "Our DFT code, PBE+D3 single point (8 atoms, 12×12×12 k-mesh, spin-polarised): 38 s on 4 vCPUs (AMD EPYC)"}, {"method": "rev-vdW-DF2, among collinear orders", "program": "VASP 6.6.1", "qualified_as": {"magnetic order": "undecided"}, "values": {"magnetic order": "antiferromagnetic"}, "volume_above_measured_percent": 2.4}, {"method": "revPBE+D3, among collinear orders", "program": "our DFT code", "qualified_as": {"magnetic order": "undecided"}, "values": {"magnetic order": "antiferromagnetic"}, "volume_above_measured_percent": -1.6, "vCPU_hours": 0.13, "longest_run": "Our DFT code, revPBE+D3 single point (8 atoms, 12×12×12 k-mesh, spin-polarised): 33 s on 4 vCPUs (AMD EPYC)"}, {"method": "rVV10, among collinear orders", "program": "VASP 6.6.1", "qualified_as": {"magnetic order": "undecided"}, "values": {"magnetic order": "antiferromagnetic"}, "volume_above_measured_percent": 7.3}, {"method": "vdW-DF-cx, among collinear orders", "program": "VASP 6.6.1", "qualified_as": {"magnetic order": "undecided"}, "values": {"magnetic order": "antiferromagnetic"}, "volume_above_measured_percent": 0.2}, {"method": "vdW-DF2, among collinear orders", "program": "VASP 6.6.1", "qualified_as": {"magnetic order": "undecided"}, "values": {"magnetic order": "ferromagnetic"}, "volume_above_measured_percent": 16.0}, {"method": "vdW-DF3-opt2, among collinear orders", "program": "VASP 6.6.1", "qualified_as": {"magnetic order": "undecided"}, "values": {"magnetic order": "antiferromagnetic"}, "volume_above_measured_percent": 2.0}], "meta-GGAs": [{"method": "LAK, among collinear orders", "program": "VASP 6.6.1", "qualified_as": {"magnetic order": "undecided"}, "values": {"magnetic order": "ferromagnetic"}, "volume_above_measured_percent": 10.6}, {"method": "r²SCAN+D3, among collinear orders", "program": "our DFT code", "qualified_as": {"magnetic order": "undecided"}, "values": {"magnetic order": "antiferromagnetic"}, "volume_above_measured_percent": 0.5, "vCPU_hours": 0.24, "longest_run": "Our DFT code, r²SCAN+D3 single point (8 atoms, 1,728 k-points, spin-polarised): 23 s on 16 vCPUs (Intel Xeon)"}, {"method": "r²SCAN+D4, among collinear orders", "program": "our DFT code", "qualified_as": {"magnetic order": "undecided"}, "values": {"magnetic order": "antiferromagnetic"}, "volume_above_measured_percent": 1.7, "vCPU_hours": 0.41, "longest_run": "Our DFT code, r²SCAN+D4 single point with band energies (8 atoms, 1,728 k-points, bands at 163 k-points, spin-polarised): 52 s on 16 vCPUs (Intel Xeon)"}, {"method": "r²SCAN+rVV10, among collinear orders", "program": "our DFT code", "qualified_as": {"magnetic order": "undecided"}, "values": {"magnetic order": "antiferromagnetic"}, "volume_above_measured_percent": 1.0, "vCPU_hours": 0.27, "longest_run": "Our DFT code, r²SCAN+rVV10 single point with band energies (8 atoms, 1,728 k-points, bands at 163 k-points, spin-polarised): 27 s on 16 vCPUs (Intel Xeon)"}, {"method": "r²SCAN, among collinear orders", "program": "our DFT code", "qualified_as": {"magnetic order": "undecided"}, "values": {"magnetic order": "antiferromagnetic"}, "volume_above_measured_percent": 2.6, "vCPU_hours": 0.3, "longest_run": "Our DFT code, r²SCAN single point (8 atoms, 1,728 k-points, spin-polarised): 31 s on 16 vCPUs (Intel Xeon)"}, {"method": "r²SCAN, among collinear orders", "program": "VASP 6.6.1", "qualified_as": {"magnetic order": "undecided"}, "values": {"magnetic order": "ferromagnetic"}, "volume_above_measured_percent": 2.6}, {"method": "r²SCAN, among collinear orders", "program": "ABINIT 10.8.3", "qualified_as": {"magnetic order": "undecided"}, "values": {"magnetic order": "ferromagnetic"}, "volume_above_measured_percent": 3.5}], "hybrid functionals": [{"method": "B3LYP, among a few collinear orders from r²SCAN's search", "program": "our DFT code", "qualified_as": {"magnetic order": "undecided"}, "values": {"magnetic order": "ferromagnetic"}, "volume_above_measured_percent": 8.7, "vCPU_hours": 28, "longest_run": "Our DFT code, B3LYP relaxation (8 atoms, 250 k-points, spin-polarised, 6 steps): 36 min on 32 vCPUs (Intel Xeon)"}, {"method": "HSE06+D3, among a few collinear orders from r²SCAN's search", "program": "our DFT code", "qualified_as": {"magnetic order": "undecided"}, "values": {"magnetic order": "ferromagnetic"}, "volume_above_measured_percent": -3.1, "vCPU_hours": 12, "longest_run": "Our DFT code, HSE06+D3 relaxation (8 atoms, 250 k-points, spin-polarised, 5 steps): 13 min on 32 vCPUs (Intel Xeon)"}, {"method": "HSE06, among a few collinear orders from r²SCAN's search", "program": "our DFT code", "qualified_as": {"magnetic order": "undecided"}, "values": {"magnetic order": "ferromagnetic"}, "volume_above_measured_percent": 3.1, "vCPU_hours": 11, "longest_run": "Our DFT code, HSE06 relaxation (8 atoms, 250 k-points, spin-polarised, 4 steps): 15 min on 32 vCPUs (Intel Xeon)"}, {"method": "HSEsol, among a few collinear orders from r²SCAN's search", "program": "our DFT code", "qualified_as": {"magnetic order": "undecided"}, "values": {"magnetic order": "ferromagnetic"}, "volume_above_measured_percent": -0.6, "vCPU_hours": 14, "longest_run": "Our DFT code, HSEsol relaxation (8 atoms, 250 k-points, spin-polarised, 5 steps): 15 min on 32 vCPUs (AMD EPYC)"}, {"method": "PBE0, among a few collinear orders from r²SCAN's search", "program": "our DFT code", "qualified_as": {"magnetic order": "undecided"}, "values": {"magnetic order": "ferromagnetic"}, "volume_above_measured_percent": 3.2, "vCPU_hours": 12, "longest_run": "Our DFT code, PBE0 single point (8 atoms, 250 k-points, spin-polarised): 11 min on 32 vCPUs (Intel Xeon)"}, {"method": "r²SCAN0, among a few collinear orders from r²SCAN's search", "program": "our DFT code", "qualified_as": {"magnetic order": "undecided"}, "values": {"magnetic order": "ferromagnetic"}, "volume_above_measured_percent": 1.9, "vCPU_hours": 8.0, "longest_run": "Our DFT code, r²SCAN0 relaxation (8 atoms, 250 k-points, spin-polarised, 4 steps): 6.8 min on 32 vCPUs (AMD EPYC)"}, {"method": "r²SCANh, among a few collinear orders from r²SCAN's search", "program": "our DFT code", "qualified_as": {"magnetic order": "undecided"}, "values": {"magnetic order": "ferromagnetic"}, "volume_above_measured_percent": 2.2, "vCPU_hours": 6.0, "longest_run": "Our DFT code, r²SCANh relaxation (8 atoms, 250 k-points, spin-polarised, 4 steps): 5.0 min on 32 vCPUs (AMD EPYC)"}]}, "without_a_value": [{"methods": ["SCAN in VASP"], "why": "Our set-up doesn't run it."}, {"methods": ["revTPSS in VASP"], "why": "Our set-up doesn't run it."}, {"methods": ["MS2 in VASP"], "why": "Our set-up doesn't run it."}, {"methods": ["r²SCAN-L in VASP"], "why": "Our set-up doesn't run it."}, {"methods": ["OFR2 in VASP"], "why": "Our set-up doesn't run it."}]}